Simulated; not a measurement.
{"formula": "BiSeI", "space_group": "Pnma", "property": "formation and cohesive energy", "units": {"formation energy": "eV per atom", "cohesive energy": "eV per atom"}, "notes": ["A measured enthalpy of formation is usually for about 298 K, and from the elements in their standard states. It includes zero-point motion and the heat that the compound and its elements take up from 0 K, which a calculated formation energy leaves out.", "The measured volume is a single paper's, mostly at room temperature, and other papers' can differ from it by 1 or 2%.", "The starting structure is a measured one from the Crystallography Open Database, with 12 atoms in the primitive cell.", "A method without structure_from relaxed the crystal itself. Its time sums all of its runs on this crystal, with any search of magnetic orders. A method with structure_from starts from that ground state, whose runs its time leaves out, and so does one with relaxed_again_from, which then relaxes the crystal by its own method. Runs on elements and free atoms, which many crystals share, are mostly left out too. Machines differ, so like runs' times can differ severalfold. K-points are counted before symmetry."], "caution": "Some of these results are doubtful; see the notes after them.", "measured": [{"quantity": "enthalpy of formation", "value": -0.355, "conditions": "at 298 K, by electromotive force measurements, taken here to be of the form with space group Pnma", "source": "Qurbanov et al., Condensed Matter and Interphases, 2026"}, {"quantity": "cohesive energy", "value": 2.26, "conditions": "as an enthalpy, which we made from the first enthalpy of formation above and the elements' measured enthalpies of atomisation at 298 K", "source": "for the elements, Li, A Compendium of Geochemistry, 2000, Table I-2, mostly from the NBS tables of 1982; Grønvold et al., The Actinide Chalcogenides, 1984, as quoted by Chandrasekharaiah and Margrave, J. Phys. Chem. Ref. Data 23, 499, 1994; Cox et al., CODATA Key Values for Thermodynamics, 1989", "remark": "Vibrations, and the free atoms' spin–orbit coupling, usually put such a value below the cohesive energy that is calculated without them, most of all with light or with heavy elements."}], "calculated": {"the local density approximation": [{"method": "LDA", "program": "our DFT code", "notes": ["Its PAW files were made for PBE, and in tests two programs' LDA formation energies typically differed by 0.01 eV per atom, and by 0.02 in oxides."], "values": {"formation energy": -0.405}, "minus_measured": {"formation energy": -0.05}, "volume_above_measured_percent": -5.7, "vCPU_hours": 0.22, "longest_run": "Our DFT code, LDA single point with band energies (12 atoms, 36 k-points, bands at 67 k-points): 50 s on 4 vCPUs (AMD EPYC)"}], "GGAs": [{"method": "AM05", "program": "VASP 6.6.1", "caution": "Some of these results are doubtful; see the notes after them.", "values": {"formation energy": -0.408}, "minus_measured": {"formation energy": -0.053}, "volume_above_measured_percent": 12.2}, {"method": "BLYP", "program": "our DFT code", "caution": "Some of these results are doubtful; see the notes after them.", "values": {"formation energy": -0.409}, "minus_measured": {"formation energy": -0.054}, "volume_above_measured_percent": 73.4, "vCPU_hours": 0.28, "longest_run": "Our DFT code, BLYP relaxation (12 atoms, 30 k-points, 16 steps): 2.4 min on 4 vCPUs (AMD EPYC)"}, {"method": "PBE", "program": "VASP 6.6.1", "caution": "Some of these results are doubtful; see the notes after them.", "values": {"formation energy": -0.42}, "minus_measured": {"formation energy": -0.065}, "volume_above_measured_percent": 17.1}, {"method": "PBE", "program": "our DFT code", "caution": "Some of these results are doubtful; see the notes after them.", "values": {"formation energy": -0.426}, "minus_measured": {"formation energy": -0.071}, "volume_above_measured_percent": 17.6, "vCPU_hours": 0.24, "longest_run": "Our DFT code, PBE relaxation (12 atoms, 30 k-points, 10 steps): 64 s on 4 vCPUs (AMD EPYC)"}, {"method": "PBEsol", "program": "our DFT code", "values": {"formation energy": -0.417}, "minus_measured": {"formation energy": -0.062}, "volume_above_measured_percent": -1.0, "vCPU_hours": 0.2, "longest_run": "Our DFT code, PBEsol single point with band energies (12 atoms, 36 k-points, bands at 68 k-points): 52 s on 4 vCPUs (AMD EPYC)"}, {"method": "PBEsol", "program": "VASP 6.6.1", "values": {"formation energy": -0.409}, "minus_measured": {"formation energy": -0.054}, "volume_above_measured_percent": -1.0}, {"method": "revPBE", "program": "our DFT code", "caution": "Some of these results are doubtful; see the notes after them.", "values": {"formation energy": -0.417}, "minus_measured": {"formation energy": -0.062}, "volume_above_measured_percent": 76.7, "vCPU_hours": 0.32, "longest_run": "Our DFT code, revPBE relaxation (12 atoms, 30 k-points, 17 steps): 77 s on 4 vCPUs (AMD EPYC)"}, {"method": "RPBE", "program": "our DFT code", "caution": "Some of these results are doubtful; see the notes after them.", "values": {"formation energy": -0.422}, "minus_measured": {"formation energy": -0.067}, "volume_above_measured_percent": 65.6, "vCPU_hours": 0.31, "longest_run": "Our DFT code, RPBE relaxation (12 atoms, 30 k-points, 18 steps): 80 s on 4 vCPUs (AMD EPYC)"}], "GGAs with dispersion forces": [{"method": "BEEF-vdW", "program": "VASP 6.6.1", "values": {"formation energy": -0.433}, "minus_measured": {"formation energy": -0.078}, "volume_above_measured_percent": 17.3}, {"method": "optB86b-vdW", "program": "VASP 6.6.1", "values": {"formation energy": -0.426}, "minus_measured": {"formation energy": -0.071}, "volume_above_measured_percent": 1.3}, {"method": "optB88-vdW", "program": "VASP 6.6.1", "values": {"formation energy": -0.427}, "minus_measured": {"formation energy": -0.072}, "volume_above_measured_percent": 4.5}, {"method": "PBE+D3", "program": "our DFT code", "values": {"formation energy": -0.433}, "minus_measured": {"formation energy": -0.078}, "volume_above_measured_percent": -1.2, "vCPU_hours": 0.24, "longest_run": "Our DFT code, PBE+D3 relaxation (12 atoms, 30 k-points, 9 steps): 52 s on 4 vCPUs (AMD EPYC)"}, {"method": "rev-vdW-DF2", "program": "VASP 6.6.1", "values": {"formation energy": -0.422}, "minus_measured": {"formation energy": -0.067}, "volume_above_measured_percent": 1.9}, {"method": "revPBE+D3", "program": "our DFT code", "values": {"formation energy": -0.446}, "minus_measured": {"formation energy": -0.091}, "volume_above_measured_percent": -4.4, "vCPU_hours": 0.19, "longest_run": "Our DFT code, revPBE+D3 relaxation (12 atoms, 30 k-points, 9 steps): 27 s on 4 vCPUs (AMD EPYC)"}, {"method": "rVV10", "program": "VASP 6.6.1", "values": {"formation energy": -0.409}, "minus_measured": {"formation energy": -0.054}, "volume_above_measured_percent": 5.9}, {"method": "vdW-DF-cx", "program": "VASP 6.6.1", "values": {"formation energy": -0.423}, "minus_measured": {"formation energy": -0.068}, "volume_above_measured_percent": -1.6}, {"method": "vdW-DF2", "program": "VASP 6.6.1", "values": {"formation energy": -0.41}, "minus_measured": {"formation energy": -0.055}, "volume_above_measured_percent": 19.9}, {"method": "vdW-DF3-opt2", "program": "VASP 6.6.1", "values": {"formation energy": -0.42}, "minus_measured": {"formation energy": -0.065}, "volume_above_measured_percent": 0.6}], "meta-GGAs": [{"method": "LAK", "program": "VASP 6.6.1", "values": {"formation energy": -0.413}, "minus_measured": {"formation energy": -0.058}, "volume_above_measured_percent": 15.1}, {"method": "MS2", "program": "VASP 6.6.1", "values": {"formation energy": -0.401}, "minus_measured": {"formation energy": -0.046}, "volume_above_measured_percent": 4.9}, {"method": "OFR2", "program": "VASP 6.6.1", "notes": ["In our tests this functional took one or more elements, which it isn't run on, to energies that seem too low by over 0.1 eV per atom. A compound could do the same."], "values": {"formation energy": -0.451}, "minus_measured": {"formation energy": -0.096}, "volume_above_measured_percent": 1.0}, {"method": "revTPSS", "program": "VASP 6.6.1", "notes": ["In our tests this functional took one or more elements, which it isn't run on, to energies that seem too low by over 0.1 eV per atom. A compound could do the same."], "values": {"formation energy": -0.462}, "minus_measured": {"formation energy": -0.107}, "volume_above_measured_percent": 2.4}, {"method": "r²SCAN", "program": "our DFT code", "values": {"formation energy": -0.486, "cohesive energy": 2.51}, "minus_measured": {"formation energy": -0.131, "cohesive energy": 0.25}, "volume_above_measured_percent": 8.5, "vCPU_hours": 0.36, "longest_run": "Our DFT code, r²SCAN single point with band energies (12 atoms, 24 k-points, bands at 27 k-points): 37 s on 4 vCPUs (AMD EPYC)"}, {"method": "r²SCAN", "program": "VASP 6.6.1", "values": {"formation energy": -0.484, "cohesive energy": 2.5}, "minus_measured": {"formation energy": -0.129, "cohesive energy": 0.24}, "volume_above_measured_percent": 8.5}, {"method": "r²SCAN", "program": "ABINIT 10.8.3", "values": {"formation energy": -0.489}, "minus_measured": {"formation energy": -0.134}, "volume_above_measured_percent": 8.4}, {"method": "r²SCAN+D3", "program": "our DFT code", "values": {"formation energy": -0.491}, "minus_measured": {"formation energy": -0.136}, "volume_above_measured_percent": 2.7, "vCPU_hours": 0.27, "longest_run": "Our DFT code, r²SCAN+D3 relaxation (12 atoms, 30 k-points, 9 steps): 45 s on 4 vCPUs (AMD EPYC)"}, {"method": "r²SCAN+D4", "program": "our DFT code", "values": {"formation energy": -0.492}, "minus_measured": {"formation energy": -0.137}, "volume_above_measured_percent": 4.1, "vCPU_hours": 0.4, "longest_run": "Our DFT code, r²SCAN+D4 relaxation (12 atoms, 30 k-points, 8 steps): 61 s on 4 vCPUs (AMD EPYC)"}, {"method": "r²SCAN+rVV10", "program": "our DFT code", "values": {"formation energy": -0.492, "cohesive energy": 2.73}, "minus_measured": {"formation energy": -0.137, "cohesive energy": 0.47}, "volume_above_measured_percent": 2.1, "vCPU_hours": 0.3, "longest_run": "Our DFT code, r²SCAN+rVV10 single point with band energies (12 atoms, 36 k-points, bands at 24 k-points): 37 s on 4 vCPUs (AMD EPYC)"}, {"method": "r²SCAN-L", "program": "VASP 6.6.1", "notes": ["In our tests this functional took one or more elements, which it isn't run on, to energies that seem too low by over 0.1 eV per atom. A compound could do the same."], "values": {"formation energy": -0.487}, "minus_measured": {"formation energy": -0.132}, "volume_above_measured_percent": 8.3}, {"method": "SCAN", "program": "VASP 6.6.1", "values": {"formation energy": -0.355}, "minus_measured": {"formation energy": 0.0}, "volume_above_measured_percent": 6.6}, {"method": "r²SCAN+rVV10, corrected for spin–orbit coupling", "program": "our DFT code", "structure_from": "r²SCAN+rVV10", "spin_orbit_shift_from": {"formation energy": "r²SCAN+rVV10+SOC in our DFT code"}, "values": {"formation energy": -0.404}, "minus_measured": {"formation energy": -0.049}, "vCPU_hours": 0.2, "longest_run": "Our DFT code, r²SCAN+rVV10+SOC single point with band energies (12 atoms, 16 k-points, bands at 15 k-points): 31 s on 16 vCPUs (AMD EPYC)"}, {"method": "r²SCAN, corrected for spin–orbit coupling", "program": "our DFT code", "structure_from": "r²SCAN", "spin_orbit_shift_from": {"formation energy": "r²SCAN+SOC in our DFT code"}, "values": {"formation energy": -0.396}, "minus_measured": {"formation energy": -0.041}, "vCPU_hours": 0.14, "longest_run": "Our DFT code, r²SCAN+SOC single point with band energies (12 atoms, 16 k-points, bands at 17 k-points): 18 s on 16 vCPUs (Intel Xeon)"}], "hybrid functionals": [{"method": "B3LYP", "program": "our DFT code", "caution": "Some of these results are doubtful; see the notes after them.", "values": {"formation energy": -0.431}, "minus_measured": {"formation energy": -0.076}, "volume_above_measured_percent": 43.8, "vCPU_hours": 1.6, "longest_run": "Our DFT code, B3LYP relaxation (12 atoms, 20 k-points, 11 steps): 4.0 min on 16 vCPUs (Intel Xeon)"}, {"method": "HSE06", "program": "our DFT code", "values": {"formation energy": -0.455}, "minus_measured": {"formation energy": -0.1}, "volume_above_measured_percent": 12.9, "vCPU_hours": 1.2, "longest_run": "Our DFT code, HSE06 relaxation (12 atoms, 20 k-points, 10 steps): 1.9 min on 16 vCPUs (AMD EPYC)"}, {"method": "HSE06", "program": "VASP 6.6.1", "values": {"formation energy": -0.452}, "minus_measured": {"formation energy": -0.097}, "volume_above_measured_percent": 8.9}, {"method": "HSE06+D3", "program": "our DFT code", "values": {"formation energy": -0.474}, "minus_measured": {"formation energy": -0.119}, "volume_above_measured_percent": -5.7, "vCPU_hours": 0.98, "longest_run": "Our DFT code, HSE06 single point with band energies (12 atoms, 32 k-points, bands at 6 k-points): 71 s on 16 vCPUs (AMD EPYC)"}, {"method": "HSEsol", "program": "our DFT code", "values": {"formation energy": -0.459}, "minus_measured": {"formation energy": -0.104}, "volume_above_measured_percent": 0.1, "vCPU_hours": 6.7, "longest_run": "Our DFT code, HSEsol relaxation (12 atoms, 20 k-points, 11 steps): 22 min on 16 vCPUs (Intel Xeon)"}, {"method": "PBE0", "program": "our DFT code", "values": {"formation energy": -0.462}, "minus_measured": {"formation energy": -0.107}, "volume_above_measured_percent": 12.0, "vCPU_hours": 1.2, "longest_run": "Our DFT code, PBE0 relaxation (12 atoms, 20 k-points, 9 steps): 2.9 min on 16 vCPUs (AMD EPYC)"}, {"method": "r²SCAN0", "program": "our DFT code", "values": {"formation energy": -0.487}, "minus_measured": {"formation energy": -0.132}, "volume_above_measured_percent": 7.2, "vCPU_hours": 1.2, "longest_run": "Our DFT code, r²SCAN0 relaxation (12 atoms, 20 k-points, 6 steps): 2.5 min on 16 vCPUs (Intel Xeon)"}, {"method": "r²SCANh", "program": "our DFT code", "values": {"formation energy": -0.489}, "minus_measured": {"formation energy": -0.134}, "volume_above_measured_percent": 7.9, "vCPU_hours": 0.66, "longest_run": "Our DFT code, r²SCANh relaxation (12 atoms, 20 k-points, 6 steps): 53 s on 16 vCPUs (AMD EPYC)"}, {"method": "HSE06, corrected for spin–orbit coupling", "program": "our DFT code", "structure_from": "HSE06", "spin_orbit_shift_from": {"formation energy": "r²SCAN+SOC in our DFT code"}, "caution": "Some of these results are doubtful; see the notes after them.", "values": {"formation energy": -0.363}, "minus_measured": {"formation energy": -0.008}, "vCPU_hours": 1.5, "longest_run": "Our DFT code, HSE06+SOC single point with band energies (12 atoms, 8 k-points, bands at 3 k-points): 2.1 min on 32 vCPUs (Intel Xeon)"}]}, "notes_on_the_results": {"notes_on_several_methods": [{"methods": ["AM05", "BLYP", "PBE", "revPBE", "RPBE", "B3LYP", "HSE06 in our DFT code", "HSE06, corrected for spin–orbit coupling"], "note": "Its relaxation moved far from the starting structure, so its bonding may differ from the real crystal's."}, {"methods": ["BLYP", "revPBE", "RPBE", "B3LYP"], "note": "Its layers, chains or molecules are all but unbound in this functional, so its volume probably depends on where the relaxation stopped."}]}}